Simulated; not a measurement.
{"formula": "BaFe2Se3", "space_group": "Pnma", "property": "stiffness", "units": {"bulk modulus": "GPa"}, "notes": ["Crystals usually soften as they warm, so a modulus that is measured at room temperature tends to lie below the true one at 0 K.", "The starting structure is a measured one from the Crystallography Open Database, with 24 atoms in the primitive cell.", "Each ground state has the lowest of a few collinear magnetic orders, which needn't be the real crystal's.", "A method without structure_from relaxed the crystal itself. Its time sums all of its runs on this crystal, with any search of magnetic orders. A method with structure_from starts from that ground state, whose runs its time leaves out, and so does one with relaxed_again_from, which then relaxes the crystal by its own method. Runs on elements and free atoms, which many crystals share, are mostly left out too. Machines differ, so like runs' times can differ severalfold. K-points are counted before symmetry."], "measured": [{"quantity": "bulk modulus", "value": 33, "conditions": "give or take 2, by x-ray diffraction under pressure, on a powder", "source": "Svitlyk et al., arXiv:1808.03952, 2018"}], "calculated": {"hybrid functionals": [{"method": "r²SCANh, Hill's mean", "program": "dft", "structure_from": "r²SCANh", "calculation": "small strains in a hybrid", "magnetic_order_of_its_ground_state": "antiferromagnetic", "notes": ["The DFT code strained the relaxed crystal in r²SCANh. Its stresses aren't corrected for its coarse k-mesh, since we make no such correction for a magnetic insulator."], "values": {"bulk modulus": 35.4}, "minus_measured": {"bulk modulus": 2.4}, "vCPU_hours": 6.0, "longest_run": "r²SCANh relaxation in a fixed cell for the elastic constants (48 atoms, 3 k-points, spin-polarised, 6 steps): 3.8 min on 32 vCPUs (Intel Xeon)", "time_is_shared_with": ["r²SCANh, Reuss's bound, as under hydrostatic pressure"], "notes_on_the_results": {"notes": ["Its relaxed structure has space group Pmc2_1."]}}, {"method": "r²SCANh, Reuss's bound, as under hydrostatic pressure", "program": "dft", "structure_from": "r²SCANh", "calculation": "small strains in a hybrid", "magnetic_order_of_its_ground_state": "antiferromagnetic", "notes": ["The DFT code strained the relaxed crystal in r²SCANh. Its stresses aren't corrected for its coarse k-mesh, since we make no such correction for a magnetic insulator."], "values": {"bulk modulus": 33.9}, "minus_measured": {"bulk modulus": 0.9}, "vCPU_hours": 6.0, "longest_run": "r²SCANh relaxation in a fixed cell for the elastic constants (48 atoms, 3 k-points, spin-polarised, 6 steps): 3.8 min on 32 vCPUs (Intel Xeon)", "time_is_shared_with": ["r²SCANh, Hill's mean"], "notes_on_the_results": {"notes": ["Its relaxed structure has space group Pmc2_1."]}}]}, "without_a_value": [{"methods": ["small strains in HSE06, on HSE06", "small strains in a hybrid, on PBE0"], "why": "It ran, and gave no value of this that we count. Its report says: Stiffness: a strain of about 1% moves atoms by up to 0.24 Å, too far for the stresses to be taken as linear in it, so there are no reliable elastic constants."}, {"methods": ["small strains in HSE06, on HSE06+D3"], "why": "It ran, and gave no value of this that we count. Its report says: There are no reliable elastic constants in HSE06+D3. A strained cell lies 4.6 meV per atom lower than it would if its stress were linear in the strain, so the stresses give no reliable elastic constants. That can happen where a strain lets an open shell's orbitals or spins settle into another state, or where the crystal is near an instability."}, {"methods": ["small strains in a hybrid, on HSEsol"], "why": "It ran, and gave no value of this that we count. Its report says: There are no reliable elastic constants in HSEsol. A strained cell lies 0.5 meV per atom lower than it would if its stress were linear in the strain, so the stresses give no reliable elastic constants. That can happen where a strain lets an open shell's orbitals or spins settle into another state, or where the crystal is near an instability."}, {"methods": ["small strains in a hybrid, on B3LYP"], "why": "It ran, and gave no value of this that we count. Its report says: There are no elastic constants in B3LYP. We keep it to crystals with fewer electrons or more symmetry."}, {"methods": ["small strains in a hybrid, on r²SCAN0"], "why": "It ran, and gave no value of this that we count. Its report says: There are no elastic constants in r²SCAN0. We keep it to crystals with fewer electrons or more symmetry."}]}